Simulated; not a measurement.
{"formula": "Ba2SmInTe5", "space_group": "Cmc2_1", "property": "cell", "units": {"volume": "Å³ per atom", "a": "Å", "b": "Å", "c": "Å"}, "notes": ["The measured volume is a single paper's, mostly at room temperature, and other papers' can differ from it by 1 or 2%.", "A calculated cell leaves out zero-point and thermal expansion, unless its method names them.", "The starting structure is a measured one from the Crystallography Open Database, with 18 atoms in the primitive cell.", "Our PAW files hold the 4f electrons of Sm in the core, as those of a trivalent ion, so its 4f moments and levels are left out unless a method treats that shell by name.", "A method without structure_from relaxed the crystal itself. Its time sums all of its runs on this crystal, with any search of magnetic orders. A method with structure_from starts from that ground state, whose runs its time leaves out, and so does one with relaxed_again_from, which then relaxes the crystal by its own method. Runs on elements and free atoms, which many crystals share, are mostly left out too. Machines differ, so like runs' times can differ severalfold. K-points are counted before symmetry."], "measured": [{"quantity": "volume", "value": 35.76, "conditions": "at 153 K", "source": "Yin et al., Inorganic Chemistry, 2012; COD 4330902"}, {"quantity": "a", "value": 4.535, "conditions": "at 153 K", "source": "Yin et al., Inorganic Chemistry, 2012; COD 4330902"}, {"quantity": "b", "value": 20.151, "conditions": "at 153 K", "source": "Yin et al., Inorganic Chemistry, 2012; COD 4330902"}, {"quantity": "c", "value": 14.086, "conditions": "at 153 K", "source": "Yin et al., Inorganic Chemistry, 2012; COD 4330902"}], "calculated": {"the local density approximation": [{"method": "LDA", "program": "our DFT code", "values": {"volume": 34.08, "a": 4.491, "b": 19.835, "c": 13.771}, "minus_measured": {"volume": -1.68, "a": -0.044, "b": -0.316, "c": -0.315}, "volume_above_measured_percent": -4.7, "vCPU_hours": 0.86, "longest_run": "Our DFT code, LDA single point with band energies (18 atoms, 80 k-points, bands at 16 k-points): 2.2 min on 4 vCPUs (AMD EPYC)"}], "GGAs": [{"method": "AM05", "program": "VASP 6.6.1", "values": {"volume": 36.03, "a": 4.548, "b": 20.332, "c": 14.025}, "minus_measured": {"volume": 0.27, "a": 0.013, "b": 0.181, "c": -0.061}, "volume_above_measured_percent": 0.8}, {"method": "BLYP", "program": "our DFT code", "values": {"volume": 40.96, "a": 4.691, "b": 21.32, "c": 14.743}, "minus_measured": {"volume": 5.2, "a": 0.156, "b": 1.169, "c": 0.657}, "volume_above_measured_percent": 14.5, "vCPU_hours": 2.1, "longest_run": "Our DFT code, BLYP relaxation (18 atoms, 40 k-points, 10 steps): 3.8 min on 16 vCPUs (Intel Xeon)"}, {"method": "PBE", "program": "VASP 6.6.1", "values": {"volume": 37.74, "a": 4.605, "b": 20.657, "c": 14.284}, "minus_measured": {"volume": 1.98, "a": 0.07, "b": 0.506, "c": 0.198}, "volume_above_measured_percent": 5.6}, {"method": "PBE", "program": "our DFT code", "values": {"volume": 37.73, "a": 4.604, "b": 20.659, "c": 14.281}, "minus_measured": {"volume": 1.97, "a": 0.069, "b": 0.508, "c": 0.195}, "volume_above_measured_percent": 5.5, "vCPU_hours": 1.4, "longest_run": "Our DFT code, PBE relaxation (18 atoms, 40 k-points, 7 steps): 2.5 min on 16 vCPUs (Intel Xeon)"}, {"method": "PBEsol", "program": "our DFT code", "values": {"volume": 35.27, "a": 4.534, "b": 20.094, "c": 13.935}, "minus_measured": {"volume": -0.49, "a": -0.001, "b": -0.057, "c": -0.151}, "volume_above_measured_percent": -1.4, "vCPU_hours": 0.97, "longest_run": "Our DFT code, PBEsol single point with band energies (18 atoms, 40 k-points, bands at 16 k-points): 1.7 min on 4 vCPUs (AMD EPYC)"}, {"method": "PBEsol", "program": "VASP 6.6.1", "values": {"volume": 35.31, "a": 4.537, "b": 20.1, "c": 13.94}, "minus_measured": {"volume": -0.45, "a": 0.002, "b": -0.051, "c": -0.146}, "volume_above_measured_percent": -1.2}, {"method": "revPBE", "program": "our DFT code", "values": {"volume": 39.25, "a": 4.643, "b": 21.02, "c": 14.48}, "minus_measured": {"volume": 3.49, "a": 0.108, "b": 0.869, "c": 0.394}, "volume_above_measured_percent": 9.8, "vCPU_hours": 1.3, "longest_run": "Our DFT code, revPBE single point with band energies (18 atoms, 40 k-points, bands at 16 k-points): 1.9 min on 4 vCPUs (AMD EPYC)"}, {"method": "RPBE", "program": "our DFT code", "values": {"volume": 39.85, "a": 4.658, "b": 21.165, "c": 14.553}, "minus_measured": {"volume": 4.09, "a": 0.123, "b": 1.014, "c": 0.467}, "volume_above_measured_percent": 11.4, "vCPU_hours": 1.3, "longest_run": "Our DFT code, RPBE single point with band energies (18 atoms, 40 k-points, bands at 16 k-points): 2.0 min on 4 vCPUs (AMD EPYC)"}], "GGAs with dispersion forces": [{"method": "BEEF-vdW", "program": "VASP 6.6.1", "values": {"volume": 38.64, "a": 4.635, "b": 20.77, "c": 14.453}, "minus_measured": {"volume": 2.88, "a": 0.1, "b": 0.619, "c": 0.367}, "volume_above_measured_percent": 8.1}, {"method": "optB86b-vdW", "program": "VASP 6.6.1", "values": {"volume": 36.18, "a": 4.569, "b": 20.225, "c": 14.094}, "minus_measured": {"volume": 0.42, "a": 0.034, "b": 0.074, "c": 0.008}, "volume_above_measured_percent": 1.2}, {"method": "optB88-vdW", "program": "VASP 6.6.1", "values": {"volume": 36.98, "a": 4.591, "b": 20.391, "c": 14.22}, "minus_measured": {"volume": 1.22, "a": 0.056, "b": 0.24, "c": 0.134}, "volume_above_measured_percent": 3.4}, {"method": "PBE+D3", "program": "our DFT code", "values": {"volume": 35.63, "a": 4.549, "b": 20.102, "c": 14.026}, "minus_measured": {"volume": -0.13, "a": 0.014, "b": -0.049, "c": -0.06}, "volume_above_measured_percent": -0.4, "vCPU_hours": 1.7, "longest_run": "Our DFT code, PBE+D3 relaxation (18 atoms, 40 k-points, 9 steps): 3.1 min on 16 vCPUs (Intel Xeon)"}, {"method": "rev-vdW-DF2", "program": "VASP 6.6.1", "values": {"volume": 36.32, "a": 4.573, "b": 20.262, "c": 14.113}, "minus_measured": {"volume": 0.56, "a": 0.038, "b": 0.111, "c": 0.027}, "volume_above_measured_percent": 1.6}, {"method": "revPBE+D3", "program": "our DFT code", "values": {"volume": 35.21, "a": 4.536, "b": 19.972, "c": 13.992}, "minus_measured": {"volume": -0.55, "a": 0.001, "b": -0.179, "c": -0.094}, "volume_above_measured_percent": -1.5, "vCPU_hours": 1.5, "longest_run": "Our DFT code, revPBE+D3 relaxation (18 atoms, 40 k-points, 9 steps): 2.4 min on 16 vCPUs (AMD EPYC)"}, {"method": "rVV10", "program": "VASP 6.6.1", "values": {"volume": 37.79, "a": 4.626, "b": 20.53, "c": 14.324}, "minus_measured": {"volume": 2.03, "a": 0.091, "b": 0.379, "c": 0.238}, "volume_above_measured_percent": 5.7}, {"method": "vdW-DF-cx", "program": "VASP 6.6.1", "values": {"volume": 35.5, "a": 4.551, "b": 20.074, "c": 13.99}, "minus_measured": {"volume": -0.26, "a": 0.016, "b": -0.077, "c": -0.096}, "volume_above_measured_percent": -0.7}, {"method": "vdW-DF2", "program": "VASP 6.6.1", "values": {"volume": 40.91, "a": 4.719, "b": 21.157, "c": 14.752}, "minus_measured": {"volume": 5.15, "a": 0.184, "b": 1.006, "c": 0.666}, "volume_above_measured_percent": 14.4}, {"method": "vdW-DF3-opt2", "program": "VASP 6.6.1", "values": {"volume": 36.05, "a": 4.565, "b": 20.2, "c": 14.072}, "minus_measured": {"volume": 0.29, "a": 0.03, "b": 0.049, "c": -0.014}, "volume_above_measured_percent": 0.8}], "meta-GGAs": [{"method": "LAK", "program": "VASP 6.6.1", "values": {"volume": 39.69, "a": 4.662, "b": 21.032, "c": 14.574}, "minus_measured": {"volume": 3.93, "a": 0.127, "b": 0.881, "c": 0.488}, "volume_above_measured_percent": 11.0}, {"method": "MS2", "program": "VASP 6.6.1", "values": {"volume": 36.61, "a": 4.574, "b": 20.416, "c": 14.114}, "minus_measured": {"volume": 0.85, "a": 0.039, "b": 0.265, "c": 0.028}, "volume_above_measured_percent": 2.4}, {"method": "revTPSS", "program": "VASP 6.6.1", "values": {"volume": 36.59, "a": 4.585, "b": 20.36, "c": 14.11}, "minus_measured": {"volume": 0.83, "a": 0.05, "b": 0.209, "c": 0.024}, "volume_above_measured_percent": 2.3}, {"method": "r²SCAN", "program": "our DFT code", "values": {"volume": 37.59, "a": 4.591, "b": 20.568, "c": 14.329}, "minus_measured": {"volume": 1.83, "a": 0.056, "b": 0.417, "c": 0.243}, "volume_above_measured_percent": 5.1}, {"method": "r²SCAN", "program": "VASP 6.6.1", "values": {"volume": 37.64, "a": 4.596, "b": 20.573, "c": 14.333}, "minus_measured": {"volume": 1.88, "a": 0.061, "b": 0.422, "c": 0.247}, "volume_above_measured_percent": 5.3}, {"method": "r²SCAN+D3", "program": "our DFT code", "values": {"volume": 36.68, "a": 4.57, "b": 20.339, "c": 14.207}, "minus_measured": {"volume": 0.92, "a": 0.035, "b": 0.188, "c": 0.121}, "volume_above_measured_percent": 2.6, "vCPU_hours": 0.54, "longest_run": "Our DFT code, r²SCAN+D3 single point (18 atoms, 20 k-points, spin-polarised): 1.9 min on 4 vCPUs (AMD EPYC)"}, {"method": "r²SCAN+D4", "program": "our DFT code", "values": {"volume": 37.01, "a": 4.579, "b": 20.418, "c": 14.251}, "minus_measured": {"volume": 1.25, "a": 0.044, "b": 0.267, "c": 0.165}, "volume_above_measured_percent": 3.5, "vCPU_hours": 0.46, "longest_run": "Our DFT code, r²SCAN+D4 single point (18 atoms, 20 k-points, spin-polarised): 1.8 min on 4 vCPUs (AMD EPYC)"}, {"method": "r²SCAN+rVV10", "program": "our DFT code", "values": {"volume": 36.6, "a": 4.571, "b": 20.313, "c": 14.19}, "minus_measured": {"volume": 0.84, "a": 0.036, "b": 0.162, "c": 0.104}, "volume_above_measured_percent": 2.4}, {"method": "SCAN", "program": "VASP 6.6.1", "values": {"volume": 37.33, "a": 4.587, "b": 20.53, "c": 14.269}, "minus_measured": {"volume": 1.57, "a": 0.052, "b": 0.379, "c": 0.183}, "volume_above_measured_percent": 4.4}], "hybrid functionals": [{"method": "B3LYP", "program": "our DFT code", "values": {"volume": 39.98, "a": 4.65, "b": 21.094, "c": 14.675}, "minus_measured": {"volume": 4.22, "a": 0.115, "b": 0.943, "c": 0.589}, "volume_above_measured_percent": 11.8, "vCPU_hours": 8.8, "longest_run": "Our DFT code, B3LYP relaxation (18 atoms, 10 k-points, 6 steps): 12 min on 32 vCPUs (AMD EPYC)"}, {"method": "HSE06", "program": "our DFT code", "values": {"volume": 37.33, "a": 4.577, "b": 20.521, "c": 14.306}, "minus_measured": {"volume": 1.57, "a": 0.042, "b": 0.37, "c": 0.22}, "volume_above_measured_percent": 4.4, "vCPU_hours": 8.3, "longest_run": "Our DFT code, HSE06 relaxation (18 atoms, 10 k-points, 4 steps): 9.7 min on 32 vCPUs (Intel Xeon)"}, {"method": "HSE06+D3", "program": "our DFT code", "values": {"volume": 34.53, "a": 4.505, "b": 19.807, "c": 13.93}, "minus_measured": {"volume": -1.23, "a": -0.03, "b": -0.344, "c": -0.156}, "volume_above_measured_percent": -3.4, "vCPU_hours": 6.4, "longest_run": "Our DFT code, HSE06+D3 relaxation (18 atoms, 10 k-points, 7 steps): 7.0 min on 32 vCPUs (AMD EPYC)"}, {"method": "HSEsol", "program": "our DFT code", "values": {"volume": 35.7, "a": 4.533, "b": 20.141, "c": 14.076}, "minus_measured": {"volume": -0.06, "a": -0.002, "b": -0.01, "c": -0.01}, "volume_above_measured_percent": -0.2, "vCPU_hours": 8.7, "longest_run": "Our DFT code, HSEsol relaxation (18 atoms, 10 k-points, 7 steps): 11 min on 32 vCPUs (Intel Xeon)"}, {"method": "PBE0", "program": "our DFT code", "values": {"volume": 37.3, "a": 4.576, "b": 20.515, "c": 14.306}, "minus_measured": {"volume": 1.54, "a": 0.041, "b": 0.364, "c": 0.22}, "volume_above_measured_percent": 4.3, "vCPU_hours": 5.2, "longest_run": "Our DFT code, PBE0 relaxation (18 atoms, 10 k-points, 4 steps): 5.3 min on 32 vCPUs (AMD EPYC)"}, {"method": "r²SCAN0", "program": "our DFT code", "values": {"volume": 37.37, "a": 4.578, "b": 20.507, "c": 14.332}, "minus_measured": {"volume": 1.61, "a": 0.043, "b": 0.356, "c": 0.246}, "volume_above_measured_percent": 4.5, "vCPU_hours": 6.5, "longest_run": "Our DFT code, r²SCAN0 relaxation (18 atoms, 10 k-points, 6 steps): 7.9 min on 32 vCPUs (AMD EPYC)"}, {"method": "r²SCANh", "program": "our DFT code", "values": {"volume": 37.53, "a": 4.588, "b": 20.538, "c": 14.34}, "minus_measured": {"volume": 1.77, "a": 0.053, "b": 0.387, "c": 0.254}, "volume_above_measured_percent": 5.0, "vCPU_hours": 6.4, "longest_run": "Our DFT code, r²SCANh relaxation (18 atoms, 10 k-points, 5 steps): 8.4 min on 32 vCPUs (AMD EPYC)"}]}, "without_a_value": [{"methods": ["HSE06 in VASP"], "why": "Our set-up doesn't run it."}, {"methods": ["r²SCAN in ABINIT"], "why": "Our set-up doesn't run it."}, {"methods": ["r²SCAN-L in VASP"], "why": "Our set-up doesn't run it."}, {"methods": ["OFR2 in VASP"], "why": "Our set-up doesn't run it."}]}